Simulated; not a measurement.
{"formula": "Tl3CuNb2Se12", "space_group": "P2_1/c", "property": "cell", "units": {"volume": "Å³ per atom", "a": "Å", "b": "Å", "c": "Å", "β": "degrees"}, "notes": ["The measured volume is a single paper's, mostly at room temperature, and other papers' can differ from it by 1 or 2%.", "A calculated cell leaves out zero-point and thermal expansion, unless its method names them.", "The starting structure is a measured one from the Crystallography Open Database, with 72 atoms in the primitive cell.", "The measured cell has been carried to the calculated one's setting, which needn't be its paper's.", "A method without structure_from relaxed the crystal itself. Its time sums all of its runs on this crystal, with any search of magnetic orders. A method with structure_from starts from that ground state, whose runs its time leaves out, and so does one with relaxed_again_from, which then relaxes the crystal by its own method. Runs on elements and free atoms, which many crystals share, are mostly left out too. Machines differ, so like runs' times can differ severalfold. K-points are counted before symmetry."], "caution": "Some of these results are doubtful; see the notes after them.", "measured": [{"quantity": "volume", "value": 26.09, "conditions": "at 175 K", "source": "McGuire et al., Chemistry of Materials, 2005; COD 4000525"}, {"quantity": "a", "value": 9.575, "conditions": "at 175 K", "source": "McGuire et al., Chemistry of Materials, 2005; COD 4000525"}, {"quantity": "b", "value": 13.172, "conditions": "at 175 K", "source": "McGuire et al., Chemistry of Materials, 2005; COD 4000525"}, {"quantity": "c", "value": 16.83, "conditions": "at 175 K", "source": "McGuire et al., Chemistry of Materials, 2005; COD 4000525"}, {"quantity": "β", "value": 117.73, "conditions": "at 175 K", "source": "McGuire et al., Chemistry of Materials, 2005; COD 4000525"}], "calculated": {"the local density approximation": [{"method": "LDA", "program": "our DFT code", "values": {"volume": 24.46, "a": 9.334, "b": 12.913, "c": 16.519, "β": 117.81}, "minus_measured": {"volume": -1.63, "a": -0.241, "b": -0.259, "c": -0.311, "β": 0.08}, "volume_above_measured_percent": -6.3, "vCPU_hours": 6.1, "longest_run": "Our DFT code, LDA relaxation (72 atoms, 12 k-points, 15 steps): 5.2 min on 16 vCPUs (AMD EPYC)"}], "GGAs": [{"method": "AM05", "program": "VASP 6.6.1", "caution": "Some of these results are doubtful; see the notes after them.", "values": {"volume": 27.52, "a": 9.778, "b": 13.63, "c": 17.045, "β": 119.28}, "minus_measured": {"volume": 1.43, "a": 0.203, "b": 0.458, "c": 0.215, "β": 1.55}, "volume_above_measured_percent": 5.5}, {"method": "BLYP", "program": "our DFT code", "caution": "Some of these results are doubtful; see the notes after them.", "values": {"volume": 35.57}, "minus_measured": {"volume": 9.48}, "volume_above_measured_percent": 36.3, "vCPU_hours": 6.7, "longest_run": "Our DFT code, BLYP relaxation (72 atoms, 6 k-points, 24 steps): 8.3 min on 16 vCPUs (Intel Xeon)"}, {"method": "PBE", "program": "VASP 6.6.1", "caution": "Some of these results are doubtful; see the notes after them.", "values": {"volume": 29.18, "a": 9.931, "b": 13.934, "c": 17.366, "β": 119.03}, "minus_measured": {"volume": 3.09, "a": 0.356, "b": 0.762, "c": 0.536, "β": 1.3}, "volume_above_measured_percent": 11.8}, {"method": "PBE", "program": "our DFT code", "caution": "Some of these results are doubtful; see the notes after them.", "values": {"volume": 29.25, "a": 9.937, "b": 13.954, "c": 17.382, "β": 119.08}, "minus_measured": {"volume": 3.16, "a": 0.362, "b": 0.782, "c": 0.552, "β": 1.35}, "volume_above_measured_percent": 12.1, "vCPU_hours": 4.4, "longest_run": "Our DFT code, PBE relaxation (72 atoms, 6 k-points, 16 steps): 4.3 min on 16 vCPUs (Intel Xeon)"}, {"method": "PBEsol", "program": "our DFT code", "values": {"volume": 25.75, "a": 9.536, "b": 13.187, "c": 16.724, "β": 118.16}, "minus_measured": {"volume": -0.34, "a": -0.039, "b": 0.015, "c": -0.106, "β": 0.43}, "volume_above_measured_percent": -1.3, "vCPU_hours": 5.9, "longest_run": "Our DFT code, PBEsol single point (72 atoms, 32 k-points): 4.1 min on 16 vCPUs (AMD EPYC)"}, {"method": "PBEsol", "program": "VASP 6.6.1", "values": {"volume": 25.77, "a": 9.537, "b": 13.186, "c": 16.735, "β": 118.16}, "minus_measured": {"volume": -0.32, "a": -0.038, "b": 0.014, "c": -0.095, "β": 0.43}, "volume_above_measured_percent": -1.3}, {"method": "revPBE", "program": "our DFT code", "caution": "Some of these results are doubtful; see the notes after them.", "values": {"volume": 40.71}, "minus_measured": {"volume": 14.62}, "volume_above_measured_percent": 56.0, "vCPU_hours": 7.7, "longest_run": "Our DFT code, revPBE relaxation, unconverged (72 atoms, 6 k-points, 30 steps): 11 min on 16 vCPUs (AMD EPYC)"}, {"method": "RPBE", "program": "our DFT code", "caution": "Some of these results are doubtful; see the notes after them.", "values": {"volume": 39.39}, "minus_measured": {"volume": 13.3}, "volume_above_measured_percent": 50.9, "vCPU_hours": 4.9, "longest_run": "Our DFT code, RPBE relaxation (72 atoms, 6 k-points, 18 steps): 4.0 min on 16 vCPUs (AMD EPYC)"}], "GGAs with dispersion forces": [{"method": "BEEF-vdW", "program": "VASP 6.6.1", "values": {"volume": 29.68, "a": 9.919, "b": 13.985, "c": 17.543, "β": 118.59}, "minus_measured": {"volume": 3.59, "a": 0.344, "b": 0.813, "c": 0.713, "β": 0.86}, "volume_above_measured_percent": 13.7}, {"method": "optB86b-vdW", "program": "VASP 6.6.1", "values": {"volume": 26.39, "a": 9.568, "b": 13.262, "c": 16.934, "β": 117.86}, "minus_measured": {"volume": 0.3, "a": -0.007, "b": 0.09, "c": 0.104, "β": 0.13}, "volume_above_measured_percent": 1.1}, {"method": "optB88-vdW", "program": "VASP 6.6.1", "values": {"volume": 27.15, "a": 9.617, "b": 13.394, "c": 17.133, "β": 117.66}, "minus_measured": {"volume": 1.06, "a": 0.042, "b": 0.222, "c": 0.303, "β": -0.07}, "volume_above_measured_percent": 4.0}, {"method": "PBE+D3", "program": "our DFT code", "caution": "Some of these results are doubtful; see the notes after them.", "values": {"volume": 26.44, "a": 9.57, "b": 13.286, "c": 16.99, "β": 118.2}, "minus_measured": {"volume": 0.35, "a": -0.005, "b": 0.114, "c": 0.16, "β": 0.47}, "volume_above_measured_percent": 1.3, "vCPU_hours": 6.7, "longest_run": "Our DFT code, PBE+D3 single point with band energies (72 atoms, 12 k-points, bands at 47 k-points): 3.1 min on 16 vCPUs (Intel Xeon)"}, {"method": "rev-vdW-DF2", "program": "VASP 6.6.1", "values": {"volume": 26.53, "a": 9.572, "b": 13.29, "c": 16.98, "β": 117.85}, "minus_measured": {"volume": 0.44, "a": -0.003, "b": 0.118, "c": 0.15, "β": 0.12}, "volume_above_measured_percent": 1.6}, {"method": "revPBE+D3", "program": "our DFT code", "caution": "Some of these results are doubtful; see the notes after them.", "values": {"volume": 26.24, "a": 9.557, "b": 13.256, "c": 16.949, "β": 118.36}, "minus_measured": {"volume": 0.15, "a": -0.018, "b": 0.084, "c": 0.119, "β": 0.63}, "volume_above_measured_percent": 0.6, "vCPU_hours": 8.0, "longest_run": "Our DFT code, revPBE+D3 single point with band energies (72 atoms, 16 k-points, bands at 45 k-points): 4.8 min on 16 vCPUs (Intel Xeon)"}, {"method": "rVV10", "program": "VASP 6.6.1", "values": {"volume": 27.5, "a": 9.615, "b": 13.432, "c": 17.258, "β": 117.31}, "minus_measured": {"volume": 1.41, "a": 0.04, "b": 0.26, "c": 0.428, "β": -0.42}, "volume_above_measured_percent": 5.4}, {"method": "vdW-DF-cx", "program": "VASP 6.6.1", "values": {"volume": 25.73, "a": 9.513, "b": 13.139, "c": 16.768, "β": 117.89}, "minus_measured": {"volume": -0.36, "a": -0.062, "b": -0.033, "c": -0.062, "β": 0.16}, "volume_above_measured_percent": -1.4}, {"method": "vdW-DF2", "program": "VASP 6.6.1", "values": {"volume": 30.81, "a": 9.901, "b": 14.016, "c": 17.944, "β": 117.01}, "minus_measured": {"volume": 4.72, "a": 0.326, "b": 0.844, "c": 1.114, "β": -0.72}, "volume_above_measured_percent": 18.1}, {"method": "vdW-DF3-opt2", "program": "VASP 6.6.1", "values": {"volume": 26.22, "a": 9.535, "b": 13.229, "c": 16.918, "β": 117.8}, "minus_measured": {"volume": 0.13, "a": -0.04, "b": 0.057, "c": 0.088, "β": 0.07}, "volume_above_measured_percent": 0.5}], "meta-GGAs": [{"method": "LAK", "program": "VASP 6.6.1", "values": {"volume": 29.64, "a": 9.82, "b": 13.925, "c": 17.626, "β": 117.7}, "minus_measured": {"volume": 3.55, "a": 0.245, "b": 0.753, "c": 0.796, "β": -0.03}, "volume_above_measured_percent": 13.6}, {"method": "MS2", "program": "VASP 6.6.1", "values": {"volume": 26.98, "a": 9.702, "b": 13.475, "c": 16.92, "β": 118.57}, "minus_measured": {"volume": 0.89, "a": 0.127, "b": 0.303, "c": 0.09, "β": 0.84}, "volume_above_measured_percent": 3.4}, {"method": "revTPSS", "program": "VASP 6.6.1", "values": {"volume": 26.82, "a": 9.721, "b": 13.445, "c": 16.857, "β": 118.79}, "minus_measured": {"volume": 0.73, "a": 0.146, "b": 0.273, "c": 0.027, "β": 1.06}, "volume_above_measured_percent": 2.8}, {"method": "r²SCAN", "program": "our DFT code", "values": {"volume": 27.75, "a": 9.748, "b": 13.576, "c": 17.118, "β": 118.14}, "minus_measured": {"volume": 1.66, "a": 0.173, "b": 0.404, "c": 0.288, "β": 0.41}, "volume_above_measured_percent": 6.3, "vCPU_hours": 6.3, "longest_run": "Our DFT code, r²SCAN single point with band energies (72 atoms, 6 k-points, bands at 56 k-points): 5.2 min on 16 vCPUs (Intel Xeon)"}, {"method": "r²SCAN", "program": "VASP 6.6.1", "values": {"volume": 27.73, "a": 9.738, "b": 13.574, "c": 17.126, "β": 118.13}, "minus_measured": {"volume": 1.64, "a": 0.163, "b": 0.402, "c": 0.296, "β": 0.4}, "volume_above_measured_percent": 6.3}, {"method": "r²SCAN+D3", "program": "our DFT code", "caution": "Some of these results are doubtful; see the notes after them.", "values": {"volume": 26.69, "a": 9.614, "b": 13.313, "c": 16.989, "β": 117.89}, "minus_measured": {"volume": 0.6, "a": 0.039, "b": 0.141, "c": 0.159, "β": 0.16}, "volume_above_measured_percent": 2.3, "vCPU_hours": 5.9, "longest_run": "Our DFT code, r²SCAN+D3 single point with band energies (72 atoms, 6 k-points, bands at 37 k-points): 4.0 min on 16 vCPUs (Intel Xeon)"}, {"method": "r²SCAN+D4", "program": "our DFT code", "values": {"volume": 27.33, "a": 9.691, "b": 13.44, "c": 17.143, "β": 118.2}, "minus_measured": {"volume": 1.24, "a": 0.116, "b": 0.268, "c": 0.313, "β": 0.47}, "volume_above_measured_percent": 4.7, "vCPU_hours": 7.7, "longest_run": "Our DFT code, r²SCAN+D4 single point with band energies (72 atoms, 6 k-points, bands at 35 k-points): 6.9 min on 16 vCPUs (Intel Xeon)"}, {"method": "r²SCAN+rVV10", "program": "our DFT code", "values": {"volume": 26.42, "a": 9.583, "b": 13.257, "c": 16.919, "β": 117.73}, "minus_measured": {"volume": 0.33, "a": 0.008, "b": 0.085, "c": 0.089, "β": 0.0}, "volume_above_measured_percent": 1.3, "vCPU_hours": 5.1, "longest_run": "Our DFT code, r²SCAN+rVV10 single point with band energies (72 atoms, 6 k-points, bands at 47 k-points): 4.3 min on 16 vCPUs (AMD EPYC)"}, {"method": "r²SCAN-L", "program": "VASP 6.6.1", "values": {"volume": 27.89, "a": 9.727, "b": 13.602, "c": 17.205, "β": 118.09}, "minus_measured": {"volume": 1.8, "a": 0.152, "b": 0.43, "c": 0.375, "β": 0.36}, "volume_above_measured_percent": 6.9}, {"method": "SCAN", "program": "VASP 6.6.1", "values": {"volume": 27.29, "a": 9.679, "b": 13.513, "c": 17.041, "β": 118.16}, "minus_measured": {"volume": 1.2, "a": 0.104, "b": 0.341, "c": 0.211, "β": 0.43}, "volume_above_measured_percent": 4.6}], "hybrid functionals": [{"method": "B3LYP", "program": "our DFT code", "caution": "Some of these results are doubtful; see the notes after them.", "values": {"volume": 33.37}, "minus_measured": {"volume": 7.28}, "volume_above_measured_percent": 27.9, "vCPU_hours": 12, "longest_run": "Our DFT code, B3LYP relaxation (72 atoms, 2 k-points, 14 steps): 8.0 min on 32 vCPUs (AMD EPYC)"}, {"method": "HSE06", "program": "our DFT code", "caution": "Some of these results are doubtful; see the notes after them.", "values": {"volume": 28.94, "a": 9.958, "b": 13.905, "c": 17.219, "β": 119.09}, "minus_measured": {"volume": 2.85, "a": 0.383, "b": 0.733, "c": 0.389, "β": 1.36}, "volume_above_measured_percent": 10.9, "vCPU_hours": 10, "longest_run": "Our DFT code, HSE06 relaxation (72 atoms, 2 k-points, 14 steps): 4.6 min on 32 vCPUs (AMD EPYC)"}, {"method": "HSE06+D3", "program": "our DFT code", "caution": "Some of these results are doubtful; see the notes after them.", "values": {"volume": 26.04, "a": 9.576, "b": 13.178, "c": 16.858, "β": 118.2}, "minus_measured": {"volume": -0.05, "a": 0.001, "b": 0.006, "c": 0.028, "β": 0.47}, "volume_above_measured_percent": -0.2, "vCPU_hours": 12, "longest_run": "Our DFT code, r²SCAN+rVV10 relaxation (72 atoms, 32 k-points, 11 steps): 6.6 min on 16 vCPUs (Intel Xeon)"}, {"method": "HSEsol", "program": "our DFT code", "values": {"volume": 26.33, "a": 9.683, "b": 13.298, "c": 16.726, "β": 118.35}, "minus_measured": {"volume": 0.24, "a": 0.108, "b": 0.126, "c": -0.104, "β": 0.62}, "volume_above_measured_percent": 0.9, "vCPU_hours": 185, "longest_run": "Our DFT code, HSEsol single point with band energies (72 atoms, 2 k-points, bands at 3 k-points): 3.2 h on 32 vCPUs (Intel Xeon)"}, {"method": "PBE0", "program": "our DFT code", "values": {"volume": 28.79, "a": 9.947, "b": 13.864, "c": 17.194, "β": 119.04}, "minus_measured": {"volume": 2.7, "a": 0.372, "b": 0.692, "c": 0.364, "β": 1.31}, "volume_above_measured_percent": 10.3, "vCPU_hours": 8.2, "longest_run": "Our DFT code, PBE0 relaxation (72 atoms, 2 k-points, 12 steps): 4.4 min on 32 vCPUs (AMD EPYC)"}, {"method": "r²SCAN0", "program": "our DFT code", "values": {"volume": 27.89, "a": 9.84, "b": 13.609, "c": 17.034, "β": 118.31}, "minus_measured": {"volume": 1.8, "a": 0.265, "b": 0.437, "c": 0.204, "β": 0.58}, "volume_above_measured_percent": 6.9, "vCPU_hours": 14, "longest_run": "Our DFT code, r²SCAN0 single point with band energies (72 atoms, 2 k-points, bands at 3 k-points): 7.8 min on 32 vCPUs (Intel Xeon)"}, {"method": "r²SCANh", "program": "our DFT code", "values": {"volume": 27.83, "a": 9.806, "b": 13.594, "c": 17.07, "β": 118.29}, "minus_measured": {"volume": 1.74, "a": 0.231, "b": 0.422, "c": 0.24, "β": 0.56}, "volume_above_measured_percent": 6.6, "vCPU_hours": 10, "longest_run": "Our DFT code, r²SCANh relaxation (72 atoms, 2 k-points, 11 steps): 4.9 min on 32 vCPUs (Intel Xeon)"}]}, "without_a_value": [{"methods": ["r²SCAN in ABINIT", "OFR2 in VASP"], "why": "It gave no result. The electrons did not reach self-consistency."}], "notes_on_the_results": {"notes_on_several_methods": [{"methods": ["AM05", "BLYP", "PBE", "revPBE", "RPBE", "B3LYP", "HSE06"], "note": "Its relaxation moved far from the starting structure, so its bonding may differ from the real crystal's."}, {"methods": ["PBE+D3", "revPBE+D3", "r²SCAN+D3", "HSE06+D3"], "note": "D3's coefficients change steeply with this crystal's size, which may have given it a false cell, energy, modulus or magnetic order."}]}}